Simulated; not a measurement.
{"formula": "GaTe", "space_group": "C2/m", "property": "cell", "units": {"volume": "Å³ per atom", "a": "Å", "b": "Å", "c": "Å", "β": "degrees"}, "notes": ["The measured volume is a single paper's, mostly at room temperature, and other papers' can differ from it by 1 or 2%.", "A calculated cell leaves out zero-point and thermal expansion, unless its method names them.", "The starting structure is a measured one from the Crystallography Open Database, with 12 atoms in the primitive cell.", "The measured cell has been carried to the calculated one's setting, which needn't be its paper's.", "A method without structure_from relaxed the crystal itself. Its time sums all of its runs on this crystal, with any search of magnetic orders. A method with structure_from starts from that ground state, whose runs its time leaves out, and so does one with relaxed_again_from, which then relaxes the crystal by its own method. Runs on elements and free atoms, which many crystals share, are mostly left out too. Machines differ, so like runs' times can differ severalfold. K-points are counted before symmetry."], "caution": "Some of these results are doubtful; see the notes after them.", "measured": [{"quantity": "volume", "value": 29.94, "conditions": "at an unlisted temperature", "source": "Julien-Pouzol et al., Acta Crystallographica B 35, 2848, 1979; COD 2107252"}, {"quantity": "a", "value": 17.404, "conditions": "at an unlisted temperature", "source": "Julien-Pouzol et al., Acta Crystallographica B 35, 2848, 1979; COD 2107252"}, {"quantity": "b", "value": 4.077, "conditions": "at an unlisted temperature", "source": "Julien-Pouzol et al., Acta Crystallographica B 35, 2848, 1979; COD 2107252"}, {"quantity": "c", "value": 10.458, "conditions": "at an unlisted temperature", "source": "Julien-Pouzol et al., Acta Crystallographica B 35, 2848, 1979; COD 2107252"}, {"quantity": "β", "value": 104.44, "conditions": "at an unlisted temperature", "source": "Julien-Pouzol et al., Acta Crystallographica B 35, 2848, 1979; COD 2107252"}], "calculated": {"learned potentials": [{"method": "MACE-MPA-0 (a learned potential that was trained on PBE), at its own relaxed structure and not DFT's", "program": "UPET 0.3.1; MACE 0.3.16; ASE 3.30", "calculation": "a look by learned potentials", "notes": ["If its parts are held together only weakly, the volume can be far off, since the energy then changes little with the gaps between them and no potential has dispersion."], "values": {"volume": 32.57}, "minus_measured": {"volume": 2.63}, "vCPU_hours": 0.61, "longest_run": "The learned potentials MACE-MPA-0, PET-MAD, PET-OMat and PET-OMATPES, relaxation in each (34 atoms): 2.8 min on 4 vCPUs (AMD EPYC)", "time_is_shared_with": ["PET-MAD", "PET-OMat"]}, {"method": "PET-MAD (a learned potential that was trained on r²SCAN), at its own relaxed structure and not DFT's", "program": "UPET 0.3.1; MACE 0.3.16; ASE 3.30", "calculation": "a look by learned potentials", "notes": ["If its parts are held together only weakly, the volume can be far off, since the energy then changes little with the gaps between them and no potential has dispersion."], "values": {"volume": 31.65}, "minus_measured": {"volume": 1.71}, "vCPU_hours": 0.61, "longest_run": "The learned potentials MACE-MPA-0, PET-MAD, PET-OMat and PET-OMATPES, relaxation in each (34 atoms): 2.8 min on 4 vCPUs (AMD EPYC)", "time_is_shared_with": ["PET-OMat", "MACE-MPA-0"]}, {"method": "PET-OMat (a learned potential that was trained on PBE), at its own relaxed structure and not DFT's", "program": "UPET 0.3.1; MACE 0.3.16; ASE 3.30", "calculation": "a look by learned potentials", "notes": ["If its parts are held together only weakly, the volume can be far off, since the energy then changes little with the gaps between them and no potential has dispersion."], "values": {"volume": 34.95}, "minus_measured": {"volume": 5.01}, "vCPU_hours": 0.61, "longest_run": "The learned potentials MACE-MPA-0, PET-MAD, PET-OMat and PET-OMATPES, relaxation in each (34 atoms): 2.8 min on 4 vCPUs (AMD EPYC)", "time_is_shared_with": ["PET-MAD", "MACE-MPA-0"]}], "the local density approximation": [{"method": "LDA", "program": "our DFT code", "values": {"volume": 28.44, "a": 16.884, "b": 4.052, "c": 10.23, "β": 102.78}, "minus_measured": {"volume": -1.5, "a": -0.52, "b": -0.025, "c": -0.228, "β": -1.66}, "volume_above_measured_percent": -5.0, "vCPU_hours": 0.8, "longest_run": "Our DFT code, LDA relaxation (12 atoms, 36 k-points, 8 steps): 2.4 min on 4 vCPUs (Intel Xeon)"}], "GGAs": [{"method": "AM05", "program": "VASP 6.6.1", "caution": "Some of these results are doubtful; see the notes after them.", "values": {"volume": 42.81}, "minus_measured": {"volume": 12.87}, "volume_above_measured_percent": 43.0}, {"method": "BLYP", "program": "our DFT code", "caution": "Some of these results are doubtful; see the notes after them.", "values": {"volume": 58.0}, "minus_measured": {"volume": 28.06}, "volume_above_measured_percent": 93.7, "vCPU_hours": 2.3, "longest_run": "Our DFT code, BLYP relaxation, unconverged (12 atoms, 36 k-points, 30 steps): 15 min on 4 vCPUs (Intel Xeon)"}, {"method": "PBE", "program": "VASP 6.6.1", "values": {"volume": 34.47, "a": 19.022, "b": 4.145, "c": 11.122, "β": 109.34}, "minus_measured": {"volume": 4.53, "a": 1.618, "b": 0.068, "c": 0.664, "β": 4.9}, "volume_above_measured_percent": 15.1}, {"method": "PBE", "program": "our DFT code", "values": {"volume": 34.43, "a": 18.996, "b": 4.14, "c": 11.141, "β": 109.45}, "minus_measured": {"volume": 4.49, "a": 1.592, "b": 0.063, "c": 0.683, "β": 5.01}, "volume_above_measured_percent": 15.0, "vCPU_hours": 0.42, "longest_run": "Our DFT code, PBE relaxation (12 atoms, 36 k-points, 15 steps): 82 s on 4 vCPUs (AMD EPYC)"}, {"method": "PBEsol", "program": "our DFT code", "values": {"volume": 29.87, "a": 17.359, "b": 4.08, "c": 10.443, "β": 104.29}, "minus_measured": {"volume": -0.07, "a": -0.045, "b": 0.003, "c": -0.015, "β": -0.15}, "volume_above_measured_percent": -0.2, "vCPU_hours": 0.99, "longest_run": "Our DFT code, PBEsol relaxation (12 atoms, 36 k-points, 9 steps): 2.7 min on 4 vCPUs (Intel Xeon)"}, {"method": "PBEsol", "program": "VASP 6.6.1", "values": {"volume": 29.87, "a": 17.331, "b": 4.087, "c": 10.438, "β": 104.11}, "minus_measured": {"volume": -0.07, "a": -0.073, "b": 0.01, "c": -0.02, "β": -0.33}, "volume_above_measured_percent": -0.2}, {"method": "revPBE", "program": "our DFT code", "caution": "Some of these results are doubtful; see the notes after them.", "values": {"volume": 45.37}, "minus_measured": {"volume": 15.43}, "volume_above_measured_percent": 51.5, "vCPU_hours": 1.4, "longest_run": "Our DFT code, revPBE relaxation (12 atoms, 36 k-points, 31 steps): 11 min on 4 vCPUs (Intel Xeon)"}, {"method": "RPBE", "program": "our DFT code", "caution": "Some of these results are doubtful; see the notes after them.", "values": {"volume": 42.1}, "minus_measured": {"volume": 12.16}, "volume_above_measured_percent": 40.6, "vCPU_hours": 0.97, "longest_run": "Our DFT code, RPBE relaxation (12 atoms, 36 k-points, 27 steps): 5.0 min on 4 vCPUs (Intel Xeon)"}], "GGAs with dispersion forces": [{"method": "BEEF-vdW", "program": "VASP 6.6.1", "values": {"volume": 34.35, "a": 18.738, "b": 4.184, "c": 11.033, "β": 107.62}, "minus_measured": {"volume": 4.41, "a": 1.334, "b": 0.107, "c": 0.575, "β": 3.18}, "volume_above_measured_percent": 14.7}, {"method": "optB86b-vdW", "program": "VASP 6.6.1", "values": {"volume": 30.5, "a": 17.415, "b": 4.124, "c": 10.494, "β": 103.74}, "minus_measured": {"volume": 0.56, "a": 0.011, "b": 0.047, "c": 0.036, "β": -0.7}, "volume_above_measured_percent": 1.9}, {"method": "optB88-vdW", "program": "VASP 6.6.1", "values": {"volume": 31.24, "a": 17.569, "b": 4.155, "c": 10.579, "β": 103.84}, "minus_measured": {"volume": 1.3, "a": 0.165, "b": 0.078, "c": 0.121, "β": -0.6}, "volume_above_measured_percent": 4.3}, {"method": "PBE+D3", "program": "our DFT code", "values": {"volume": 29.63, "a": 17.157, "b": 4.102, "c": 10.368, "β": 102.96}, "minus_measured": {"volume": -0.31, "a": -0.247, "b": 0.025, "c": -0.09, "β": -1.48}, "volume_above_measured_percent": -1.0, "vCPU_hours": 0.87, "longest_run": "Our DFT code, PBE+D3 relaxation (12 atoms, 36 k-points, 11 steps): 4.2 min on 4 vCPUs (Intel Xeon)"}, {"method": "rev-vdW-DF2", "program": "VASP 6.6.1", "values": {"volume": 30.66, "a": 17.429, "b": 4.133, "c": 10.509, "β": 103.62}, "minus_measured": {"volume": 0.72, "a": 0.025, "b": 0.056, "c": 0.051, "β": -0.82}, "volume_above_measured_percent": 2.4}, {"method": "revPBE+D3", "program": "our DFT code", "values": {"volume": 28.83, "a": 16.883, "b": 4.087, "c": 10.249, "β": 102}, "minus_measured": {"volume": -1.11, "a": -0.521, "b": 0.01, "c": -0.209, "β": -2.44}, "volume_above_measured_percent": -3.7, "vCPU_hours": 1.1, "longest_run": "Our DFT code, revPBE+D3 relaxation (12 atoms, 36 k-points, 12 steps): 3.5 min on 4 vCPUs (Intel Xeon)"}, {"method": "rVV10", "program": "VASP 6.6.1", "values": {"volume": 31.57, "a": 17.498, "b": 4.197, "c": 10.59, "β": 102.98}, "minus_measured": {"volume": 1.63, "a": 0.094, "b": 0.12, "c": 0.132, "β": -1.46}, "volume_above_measured_percent": 5.5}, {"method": "vdW-DF-cx", "program": "VASP 6.6.1", "values": {"volume": 29.8, "a": 17.222, "b": 4.102, "c": 10.406, "β": 103.35}, "minus_measured": {"volume": -0.14, "a": -0.182, "b": 0.025, "c": -0.052, "β": -1.09}, "volume_above_measured_percent": -0.5}, {"method": "vdW-DF2", "program": "VASP 6.6.1", "values": {"volume": 35.06, "a": 18.284, "b": 4.316, "c": 10.995, "β": 104.11}, "minus_measured": {"volume": 5.12, "a": 0.88, "b": 0.239, "c": 0.537, "β": -0.33}, "volume_above_measured_percent": 17.1}, {"method": "vdW-DF3-opt2", "program": "VASP 6.6.1", "values": {"volume": 30.33, "a": 17.317, "b": 4.127, "c": 10.464, "β": 103.27}, "minus_measured": {"volume": 0.39, "a": -0.087, "b": 0.05, "c": 0.006, "β": -1.17}, "volume_above_measured_percent": 1.3}], "meta-GGAs": [{"method": "LAK", "program": "VASP 6.6.1", "values": {"volume": 33.55, "a": 18.285, "b": 4.183, "c": 10.956, "β": 106.08}, "minus_measured": {"volume": 3.61, "a": 0.881, "b": 0.106, "c": 0.498, "β": 1.64}, "volume_above_measured_percent": 12.0}, {"method": "MS2", "program": "VASP 6.6.1", "values": {"volume": 31.67, "a": 18.179, "b": 4.074, "c": 10.763, "β": 107.53}, "minus_measured": {"volume": 1.73, "a": 0.775, "b": -0.003, "c": 0.305, "β": 3.09}, "volume_above_measured_percent": 5.8}, {"method": "OFR2", "program": "VASP 6.6.1", "values": {"volume": 30.19, "a": 17.571, "b": 4.067, "c": 10.515, "β": 105.35}, "minus_measured": {"volume": 0.25, "a": 0.167, "b": -0.01, "c": 0.057, "β": 0.91}, "volume_above_measured_percent": 0.8}, {"method": "revTPSS", "program": "VASP 6.6.1", "values": {"volume": 31.93, "a": 18.232, "b": 4.089, "c": 10.808, "β": 108.01}, "minus_measured": {"volume": 1.99, "a": 0.828, "b": 0.012, "c": 0.35, "β": 3.57}, "volume_above_measured_percent": 6.6}, {"method": "r²SCAN", "program": "our DFT code", "values": {"volume": 32.15, "a": 18.227, "b": 4.102, "c": 10.822, "β": 107.51}, "minus_measured": {"volume": 2.21, "a": 0.823, "b": 0.025, "c": 0.364, "β": 3.07}, "volume_above_measured_percent": 7.4, "vCPU_hours": 1.1, "longest_run": "Our DFT code, r²SCAN relaxation (12 atoms, 25 k-points, 6 steps): 1.9 min on 4 vCPUs (Intel Xeon)"}, {"method": "r²SCAN", "program": "VASP 6.6.1", "values": {"volume": 32.21, "a": 18.251, "b": 4.101, "c": 10.832, "β": 107.55}, "minus_measured": {"volume": 2.27, "a": 0.847, "b": 0.024, "c": 0.374, "β": 3.11}, "volume_above_measured_percent": 7.6}, {"method": "r²SCAN", "program": "ABINIT 10.8.3", "values": {"volume": 32.1, "a": 18.209, "b": 4.101, "c": 10.81, "β": 107.36}, "minus_measured": {"volume": 2.16, "a": 0.805, "b": 0.024, "c": 0.352, "β": 2.92}, "volume_above_measured_percent": 7.2}, {"method": "r²SCAN+D3", "program": "our DFT code", "values": {"volume": 30.51, "a": 17.629, "b": 4.083, "c": 10.552, "β": 105.4}, "minus_measured": {"volume": 0.57, "a": 0.225, "b": 0.006, "c": 0.094, "β": 0.96}, "volume_above_measured_percent": 1.9, "vCPU_hours": 1.1, "longest_run": "Our DFT code, r²SCAN+D3 single point (12 atoms, 36 k-points, spin-polarised): 2.1 min on 4 vCPUs (Intel Xeon)"}, {"method": "r²SCAN+D4", "program": "our DFT code", "values": {"volume": 30.72, "a": 17.701, "b": 4.086, "c": 10.586, "β": 105.65}, "minus_measured": {"volume": 0.78, "a": 0.297, "b": 0.009, "c": 0.128, "β": 1.21}, "volume_above_measured_percent": 2.6, "vCPU_hours": 1.1, "longest_run": "Our DFT code, r²SCAN+D4 single point (12 atoms, 36 k-points, spin-polarised): 2.0 min on 4 vCPUs (Intel Xeon)"}, {"method": "r²SCAN+rVV10", "program": "our DFT code", "values": {"volume": 30.45, "a": 17.595, "b": 4.084, "c": 10.542, "β": 105.27}, "minus_measured": {"volume": 0.51, "a": 0.191, "b": 0.007, "c": 0.084, "β": 0.83}, "volume_above_measured_percent": 1.7, "vCPU_hours": 2.1, "longest_run": "Our DFT code, r²SCAN+rVV10 single point (12 atoms, 36 k-points, spin-polarised): 2.7 min on 4 vCPUs (Intel Xeon)"}, {"method": "SCAN", "program": "VASP 6.6.1", "values": {"volume": 31.54, "a": 18.039, "b": 4.089, "c": 10.708, "β": 106.56}, "minus_measured": {"volume": 1.6, "a": 0.635, "b": 0.012, "c": 0.25, "β": 2.12}, "volume_above_measured_percent": 5.3}], "hybrid functionals": [{"method": "B3LYP", "program": "our DFT code", "caution": "Some of these results are doubtful; see the notes after them.", "values": {"volume": 47.65}, "minus_measured": {"volume": 17.71}, "volume_above_measured_percent": 59.1, "vCPU_hours": 12, "longest_run": "Our DFT code, B3LYP relaxation (12 atoms, 15 k-points, 23 steps): 29 min on 16 vCPUs (Intel Xeon)"}, {"method": "HSE06", "program": "our DFT code", "values": {"volume": 33.4, "a": 18.745, "b": 4.11, "c": 11.027, "β": 109.32}, "minus_measured": {"volume": 3.46, "a": 1.341, "b": 0.033, "c": 0.569, "β": 4.88}, "volume_above_measured_percent": 11.6, "vCPU_hours": 3.6, "longest_run": "Our DFT code, HSE06 relaxation (12 atoms, 15 k-points, 7 steps): 5.7 min on 16 vCPUs (Intel Xeon)"}, {"method": "HSE06+D3", "program": "our DFT code", "values": {"volume": 28.51, "a": 16.923, "b": 4.049, "c": 10.24, "β": 102.78}, "minus_measured": {"volume": -1.43, "a": -0.481, "b": -0.028, "c": -0.218, "β": -1.66}, "volume_above_measured_percent": -4.8, "vCPU_hours": 8.3, "longest_run": "Our DFT code, HSE06 single point with band energies (12 atoms, 60 k-points, bands at 4 k-points): 9.8 min on 16 vCPUs (Intel Xeon)"}, {"method": "HSEsol", "program": "our DFT code", "values": {"volume": 30.2, "a": 17.604, "b": 4.059, "c": 10.525, "β": 105.48}, "minus_measured": {"volume": 0.26, "a": 0.2, "b": -0.018, "c": 0.067, "β": 1.04}, "volume_above_measured_percent": 0.9, "vCPU_hours": 7.4, "longest_run": "Our DFT code, HSEsol relaxation (12 atoms, 15 k-points, 7 steps): 14 min on 16 vCPUs (Intel Xeon)"}, {"method": "PBE0", "program": "our DFT code", "values": {"volume": 33.31, "a": 18.723, "b": 4.105, "c": 11.02, "β": 109.32}, "minus_measured": {"volume": 3.37, "a": 1.319, "b": 0.028, "c": 0.562, "β": 4.88}, "volume_above_measured_percent": 11.2, "vCPU_hours": 3.2, "longest_run": "Our DFT code, PBE0 relaxation (12 atoms, 15 k-points, 7 steps): 4.7 min on 16 vCPUs (Intel Xeon)"}, {"method": "r²SCAN0", "program": "our DFT code", "values": {"volume": 31.94, "a": 18.273, "b": 4.076, "c": 10.816, "β": 107.88}, "minus_measured": {"volume": 2.0, "a": 0.869, "b": -0.001, "c": 0.358, "β": 3.44}, "volume_above_measured_percent": 6.7, "vCPU_hours": 4.9, "longest_run": "Our DFT code, r²SCAN0 single point with band energies (12 atoms, 36 k-points, bands at 4 k-points): 5.4 min on 16 vCPUs (Intel Xeon)"}, {"method": "r²SCANh", "program": "our DFT code", "values": {"volume": 32.06, "a": 18.26, "b": 4.09, "c": 10.82, "β": 107.77}, "minus_measured": {"volume": 2.12, "a": 0.856, "b": 0.013, "c": 0.362, "β": 3.33}, "volume_above_measured_percent": 7.1, "vCPU_hours": 4.6, "longest_run": "Our DFT code, r²SCANh single point with band energies (12 atoms, 36 k-points, bands at 4 k-points): 7.3 min on 16 vCPUs (Intel Xeon)"}]}, "without_a_value": [{"methods": ["HSE06 in VASP"], "why": "It gave no result. The structure did not settle into a minimum in HSE06."}, {"methods": ["r²SCAN-L in VASP"], "why": "It gave no result. The electrons did not reach self-consistency."}], "notes_on_the_results": {"notes_on_several_methods": [{"methods": ["AM05", "BLYP", "revPBE", "RPBE", "B3LYP"], "note": "Its relaxation moved far from the starting structure, so its bonding may differ from the real crystal's."}, {"methods": ["AM05", "BLYP", "revPBE", "RPBE", "B3LYP"], "note": "Its layers, chains or molecules are all but unbound in this functional, so its volume probably depends on where the relaxation stopped."}]}}